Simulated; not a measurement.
{"formula": "ZnSe", "space_group": "F-43m", "property": "thermal expansion", "units": {"linear thermal expansion": "10⁻⁶/K"}, "notes": ["The starting structure is a measured one from the Crystallography Open Database, with 2 atoms in the primitive cell.", "A method without structure_from relaxed the crystal itself. Its time sums all of its runs on this crystal, with any search of magnetic orders. A method with structure_from starts from that ground state, whose runs its time leaves out, and so does one with relaxed_again_from, which then relaxes the crystal by its own method. Runs on elements and free atoms, which many crystals share, are mostly left out too. Machines differ, so like runs' times can differ severalfold. K-points are counted before symmetry."], "notes_on_several_methods": [{"methods": "all", "note": "This first-order formula was chosen here over the full quasi-harmonic one because it matched measured expansions better, and this crystal may have been among those compared."}], "measured": [{"quantity": "linear thermal expansion", "value": 7.8, "conditions": "at 300 K", "source": "quoted by Adachi, Properties of Semiconductor Alloys, 2009"}], "calculated": {"learned potentials": [{"method": "PET-MAD, quasi-harmonic to first order, on a structure that the potential relaxed and DFT didn't, at 300 K", "program": "the learned potential PET-MAD", "relaxed_again_from": "r²SCAN", "calculation": "quasi-harmonic phonons in a learned potential", "values": {"linear thermal expansion": 9.16}, "minus_measured": {"linear thermal expansion": 1.36}, "vCPU_hours": 0.033, "longest_run": "The learned potential PET-MAD, relaxation, and quasi-harmonic phonons in supercells (2-atom unit cell): 20 s on 4 vCPUs (AMD EPYC)"}, {"method": "PET-OMAD, quasi-harmonic to first order, on a structure that the potential relaxed and DFT didn't, at 300 K", "program": "the learned potential PET-OMAD", "relaxed_again_from": "r²SCAN", "calculation": "quasi-harmonic phonons in a learned potential", "values": {"linear thermal expansion": 7.04}, "minus_measured": {"linear thermal expansion": -0.76}, "vCPU_hours": 0.038, "longest_run": "The learned potential PET-OMAD, relaxation, and quasi-harmonic phonons in supercells (2-atom unit cell): 26 s on 4 vCPUs (AMD EPYC)"}, {"method": "PET-OMat, quasi-harmonic to first order, on a structure that the potential relaxed and DFT didn't, at 300 K", "program": "the learned potential PET-OMat", "relaxed_again_from": "r²SCAN", "calculation": "quasi-harmonic phonons in a learned potential", "values": {"linear thermal expansion": 8.75}, "minus_measured": {"linear thermal expansion": 0.95}, "vCPU_hours": 0.03, "longest_run": "The learned potential PET-OMat, relaxation, and quasi-harmonic phonons in supercells (2-atom unit cell): 18 s on 4 vCPUs (AMD EPYC)"}], "GGAs": [{"method": "PBEsol, quasi-harmonic to first order, at 300 K, on the crystal relaxed again in that", "program": "The DFT code; the learned potential PET-OMAD; the learned potential PET-MAD; the learned potential PET-OMat", "relaxed_again_from": "r²SCAN", "calculation": "quasi-harmonic phonons", "notes": ["Learned potentials only chose its wavevectors and screened its stability."], "values": {"linear thermal expansion": 7.44}, "minus_measured": {"linear thermal expansion": -0.36}, "vCPU_hours": 1.4, "longest_run": "PBEsol single point (12 atoms, 96 k-points): 66 s on 4 vCPUs (Intel Xeon)"}], "meta-GGAs": [{"method": "r²SCAN, quasi-harmonic to first order, at 300 K", "program": "The DFT code; the learned potential PET-OMAD; the learned potential PET-MAD; the learned potential PET-OMat", "structure_from": "r²SCAN", "calculation": "quasi-harmonic phonons", "notes": ["Learned potentials only chose its wavevectors and screened its stability."], "values": {"linear thermal expansion": 7.87}, "minus_measured": {"linear thermal expansion": 0.07}, "vCPU_hours": 4.0, "longest_run": "r²SCAN single point (12 atoms, 96 k-points): 2.2 min on 4 vCPUs (Intel Xeon)"}]}}